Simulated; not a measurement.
{"formula": "TiBe12", "space_group": "I4/mmm", "property": "stiffness", "units": {"isotropic Young's modulus": "GPa", "hardness": "GPa"}, "notes": ["Crystals usually soften as they warm, so a modulus that is measured at room temperature tends to lie below the true one at 0 K.", "A hardness depends on the load, and on the sample's defects and grain size.", "The starting structure is a calculated one from the Materials Project, with 13 atoms in the primitive cell.", "Each ground state has the lowest of a few collinear magnetic orders, which needn't be the real crystal's.", "A method without structure_from relaxed the crystal itself. Its time sums all of its runs on this crystal, with any search of magnetic orders. A method with structure_from starts from that ground state, whose runs its time leaves out, and so does one with relaxed_again_from, which then relaxes the crystal by its own method. Runs on elements and free atoms, which many crystals share, are mostly left out too. Machines differ, so like runs' times can differ severalfold. K-points are counted before symmetry."], "notes_on_several_methods": [{"methods": ["B3LYP", "PBE0", "r²SCAN0", "r²SCANh"], "note": "With unscreened exchange a metal's shear constants may be further off."}, {"methods": ["B3LYP", "HSE06", "HSE06+D3", "HSEsol", "PBE0", "r²SCAN0", "r²SCANh"], "note": "Those differ slightly, which adds to the error of any difference between the runs, and can by itself fail a check."}], "measured": [{"quantity": "isotropic Young's modulus", "value": 294.9, "conditions": "by nanoindentation, on a polycrystal", "source": "Gaisin et al., Nuclear Materials and Energy, 2022"}, {"quantity": "hardness", "value": 10.1, "conditions": "a Vickers hardness, under 1.96 N, the highest measured, by indentation, on a hot-pressed polycrystal", "source": "Gaisin et al., 2020"}], "calculated": {"the local density approximation": [{"method": "LDA", "program": "our DFT code", "structure_from": "LDA", "calculation": "small strains", "values": {"isotropic Young's modulus": 322}, "minus_measured": {"isotropic Young's modulus": 27}, "vCPU_hours": 0.52, "longest_run": "Our DFT code, LDA relaxation in a fixed cell for the elastic constants (13 atoms, 17×17×17 k-mesh, 5 steps): 39 s on 16 vCPUs (AMD EPYC)"}], "GGAs": [{"method": "AM05", "program": "VASP 6.6.1", "structure_from": "AM05", "calculation": "small strains", "values": {"isotropic Young's modulus": 307}, "minus_measured": {"isotropic Young's modulus": 12}}, {"method": "BLYP", "program": "our DFT code", "structure_from": "BLYP", "calculation": "small strains", "values": {"isotropic Young's modulus": 278}, "minus_measured": {"isotropic Young's modulus": -17}, "vCPU_hours": 0.62, "longest_run": "Our DFT code, BLYP relaxation in a fixed cell for the elastic constants (13 atoms, 16×16×16 k-mesh, 5 steps): 59 s on 16 vCPUs (AMD EPYC)"}, {"method": "PBE", "program": "our DFT code", "structure_from": "PBE", "calculation": "small strains", "values": {"isotropic Young's modulus": 298}, "minus_measured": {"isotropic Young's modulus": 3}, "vCPU_hours": 0.48, "longest_run": "Our DFT code, PBE relaxation in a fixed cell for the elastic constants (13 atoms, 16×16×16 k-mesh, 5 steps): 41 s on 16 vCPUs (AMD EPYC)"}, {"method": "PBEsol", "program": "our DFT code", "structure_from": "PBEsol", "calculation": "small strains", "values": {"isotropic Young's modulus": 305}, "minus_measured": {"isotropic Young's modulus": 10}, "vCPU_hours": 0.47, "longest_run": "Our DFT code, PBEsol relaxation in a fixed cell for the elastic constants (13 atoms, 16×16×16 k-mesh, 5 steps): 36 s on 16 vCPUs (AMD EPYC)"}, {"method": "revPBE", "program": "our DFT code", "structure_from": "revPBE", "calculation": "small strains", "values": {"isotropic Young's modulus": 288}, "minus_measured": {"isotropic Young's modulus": -7}, "vCPU_hours": 0.41, "longest_run": "Our DFT code, revPBE relaxation in a fixed cell for the elastic constants (13 atoms, 16×16×16 k-mesh, 5 steps): 33 s on 16 vCPUs (AMD EPYC)"}, {"method": "RPBE", "program": "our DFT code", "structure_from": "RPBE", "calculation": "small strains", "values": {"isotropic Young's modulus": 286}, "minus_measured": {"isotropic Young's modulus": -9}, "vCPU_hours": 0.43, "longest_run": "Our DFT code, RPBE relaxation in a fixed cell for the elastic constants (13 atoms, 16×16×16 k-mesh, 5 steps): 35 s on 16 vCPUs (AMD EPYC)"}], "GGAs with dispersion forces": [{"method": "BEEF-vdW", "program": "VASP 6.6.1", "structure_from": "BEEF-vdW", "calculation": "small strains", "values": {"isotropic Young's modulus": 304}, "minus_measured": {"isotropic Young's modulus": 9}}, {"method": "optB86b-vdW", "program": "VASP 6.6.1", "structure_from": "optB86b-vdW", "calculation": "small strains", "values": {"isotropic Young's modulus": 299}, "minus_measured": {"isotropic Young's modulus": 4}}, {"method": "optB88-vdW", "program": "VASP 6.6.1", "structure_from": "optB88-vdW", "calculation": "small strains", "values": {"isotropic Young's modulus": 295}, "minus_measured": {"isotropic Young's modulus": 0}}, {"method": "PBE+D3", "program": "our DFT code", "structure_from": "PBE+D3", "calculation": "small strains", "values": {"isotropic Young's modulus": 335}, "minus_measured": {"isotropic Young's modulus": 40}, "vCPU_hours": 0.63, "longest_run": "Our DFT code, PBE+D3 relaxation in a fixed cell for the elastic constants (13 atoms, 17×17×17 k-mesh, 5 steps): 53 s on 16 vCPUs (AMD EPYC)"}, {"method": "rev-vdW-DF2", "program": "VASP 6.6.1", "structure_from": "rev-vdW-DF2", "calculation": "small strains", "values": {"isotropic Young's modulus": 299}, "minus_measured": {"isotropic Young's modulus": 4}}, {"method": "revPBE+D3", "program": "our DFT code", "structure_from": "revPBE+D3", "calculation": "small strains", "values": {"isotropic Young's modulus": 363}, "minus_measured": {"isotropic Young's modulus": 68}, "vCPU_hours": 0.61, "longest_run": "Our DFT code, revPBE+D3 relaxation in a fixed cell for the elastic constants (13 atoms, 17×17×17 k-mesh, 5 steps): 46 s on 16 vCPUs (AMD EPYC)"}, {"method": "rVV10", "program": "VASP 6.6.1", "structure_from": "rVV10", "calculation": "small strains", "values": {"isotropic Young's modulus": 308}, "minus_measured": {"isotropic Young's modulus": 13}}, {"method": "vdW-DF-cx", "program": "VASP 6.6.1", "structure_from": "vdW-DF-cx", "calculation": "small strains", "values": {"isotropic Young's modulus": 292}, "minus_measured": {"isotropic Young's modulus": -3}}, {"method": "vdW-DF2", "program": "VASP 6.6.1", "structure_from": "vdW-DF2", "calculation": "small strains", "values": {"isotropic Young's modulus": 297}, "minus_measured": {"isotropic Young's modulus": 2}}, {"method": "vdW-DF3-opt2", "program": "VASP 6.6.1", "structure_from": "vdW-DF3-opt2", "calculation": "small strains", "values": {"isotropic Young's modulus": 302}, "minus_measured": {"isotropic Young's modulus": 7}}], "meta-GGAs": [{"method": "LAK", "program": "VASP 6.6.1", "structure_from": "LAK", "calculation": "small strains", "values": {"isotropic Young's modulus": 319}, "minus_measured": {"isotropic Young's modulus": 24}}, {"method": "MS2", "program": "VASP 6.6.1", "structure_from": "MS2", "calculation": "small strains", "values": {"isotropic Young's modulus": 310}, "minus_measured": {"isotropic Young's modulus": 15}}, {"method": "OFR2", "program": "VASP 6.6.1", "structure_from": "OFR2", "calculation": "small strains", "values": {"isotropic Young's modulus": 304}, "minus_measured": {"isotropic Young's modulus": 9}}, {"method": "revTPSS", "program": "VASP 6.6.1", "structure_from": "revTPSS", "calculation": "small strains", "values": {"isotropic Young's modulus": 309}, "minus_measured": {"isotropic Young's modulus": 14}}, {"method": "r²SCAN", "program": "our DFT code", "structure_from": "r²SCAN", "calculation": "small strains", "values": {"isotropic Young's modulus": 315}, "minus_measured": {"isotropic Young's modulus": 20}, "vCPU_hours": 1.3, "longest_run": "Our DFT code, r²SCAN relaxation in a fixed cell for the elastic constants (13 atoms, 16×16×16 k-mesh, 4 steps): 1.8 min on 16 vCPUs (Intel Xeon)"}, {"method": "r²SCAN", "program": "VASP 6.6.1", "structure_from": "r²SCAN", "calculation": "small strains", "values": {"isotropic Young's modulus": 315}, "minus_measured": {"isotropic Young's modulus": 20}}, {"method": "r²SCAN+D3", "program": "our DFT code", "structure_from": "r²SCAN+D3", "calculation": "small strains", "values": {"isotropic Young's modulus": 333}, "minus_measured": {"isotropic Young's modulus": 38}, "vCPU_hours": 1.2, "longest_run": "Our DFT code, r²SCAN+D3 relaxation in a fixed cell for the elastic constants (13 atoms, 17×17×17 k-mesh, 5 steps): 1.8 min on 16 vCPUs (Intel Xeon)"}, {"method": "r²SCAN+D4", "program": "our DFT code", "structure_from": "r²SCAN+D4", "calculation": "small strains", "values": {"isotropic Young's modulus": 319}, "minus_measured": {"isotropic Young's modulus": 24}, "vCPU_hours": 1.3, "longest_run": "Our DFT code, r²SCAN+D4 relaxation in a fixed cell for the elastic constants (13 atoms, 16×16×16 k-mesh, 4 steps): 1.9 min on 16 vCPUs (Intel Xeon)"}, {"method": "r²SCAN+rVV10", "program": "our DFT code", "structure_from": "r²SCAN+rVV10", "calculation": "small strains", "values": {"isotropic Young's modulus": 317}, "minus_measured": {"isotropic Young's modulus": 22}, "vCPU_hours": 1.2, "longest_run": "Our DFT code, r²SCAN+rVV10 relaxation in a fixed cell for the elastic constants (13 atoms, 16×16×16 k-mesh, 5 steps): 2.1 min on 16 vCPUs (Intel Xeon)"}, {"method": "SCAN", "program": "VASP 6.6.1", "structure_from": "SCAN", "calculation": "small strains", "magnetic_order_of_its_ground_state": "ferromagnetic, undecided", "values": {"isotropic Young's modulus": 302}, "minus_measured": {"isotropic Young's modulus": 7}}], "hybrid functionals": [{"method": "B3LYP", "program": "our DFT code", "structure_from": "B3LYP", "calculation": "small strains in a hybrid", "notes": ["Our DFT code strained the relaxed crystal in B3LYP. Its stresses are corrected for a coarse k-mesh by runs of r²SCAN."], "values": {"isotropic Young's modulus": 311}, "minus_measured": {"isotropic Young's modulus": 16}, "vCPU_hours": 5.3, "longest_run": "Our DFT code, B3LYP relaxation in a fixed cell for the elastic constants (13 atoms, 6×6×6 k-mesh, 4 steps): 3.6 min on 16 vCPUs (Intel Xeon)", "notes_on_the_results": {"notes": ["With 192 k-points on the coarse mesh in place of 216, the bulk and shear moduli are 130 and 138 GPa, and single strains' stiffnesses move by up to 9%."]}}, {"method": "HSE06", "program": "our DFT code", "structure_from": "HSE06", "calculation": "small strains in HSE06", "notes": ["Our DFT code strained the relaxed crystal in HSE06. Its stresses are corrected for a coarse k-mesh by runs of r²SCAN."], "values": {"isotropic Young's modulus": 323}, "minus_measured": {"isotropic Young's modulus": 28}, "vCPU_hours": 4.1, "longest_run": "Our DFT code, HSE06 relaxation in a fixed cell for the elastic constants (13 atoms, 6×6×6 k-mesh, 4 steps): 3.0 min on 16 vCPUs (AMD EPYC)", "notes_on_the_results": {"notes": ["With 192 k-points on the coarse mesh in place of 216, the bulk and shear moduli are 131 and 147 GPa, and single strains' stiffnesses move by up to 3%."]}}, {"method": "HSE06+D3", "program": "our DFT code", "structure_from": "HSE06+D3", "calculation": "small strains in HSE06", "notes": ["Our DFT code strained the relaxed crystal in HSE06+D3. Its stresses are corrected for a coarse k-mesh by runs of r²SCAN+rVV10."], "values": {"isotropic Young's modulus": 362}, "minus_measured": {"isotropic Young's modulus": 67}, "vCPU_hours": 3.2, "longest_run": "Our DFT code, HSE06+D3 relaxation in a fixed cell for the elastic constants (13 atoms, 6×6×6 k-mesh, 4 steps): 2.1 min on 16 vCPUs (AMD EPYC)", "notes_on_the_results": {"notes": ["With 192 k-points on the coarse mesh in place of 216, the bulk and shear moduli are 143 and 167 GPa, and single strains' stiffnesses move by up to 3%."]}}, {"method": "HSEsol", "program": "our DFT code", "structure_from": "HSEsol", "calculation": "small strains in a hybrid", "notes": ["Our DFT code strained the relaxed crystal in HSEsol. Its stresses are corrected for a coarse k-mesh by runs of r²SCAN."], "values": {"isotropic Young's modulus": 329}, "minus_measured": {"isotropic Young's modulus": 34}, "vCPU_hours": 3.9, "longest_run": "Our DFT code, HSEsol relaxation in a fixed cell for the elastic constants (13 atoms, 6×6×6 k-mesh, 4 steps): 3.4 min on 16 vCPUs (Intel Xeon)", "notes_on_the_results": {"notes": ["With 192 k-points on the coarse mesh in place of 216, the bulk and shear moduli are 133 and 150 GPa, and single strains' stiffnesses move by up to 3%."]}}, {"method": "PBE0", "program": "our DFT code", "structure_from": "PBE0", "calculation": "small strains in a hybrid", "notes": ["Our DFT code strained the relaxed crystal in PBE0. Its stresses are corrected for a coarse k-mesh by runs of r²SCAN."], "values": {"isotropic Young's modulus": 329}, "minus_measured": {"isotropic Young's modulus": 34}, "vCPU_hours": 3.8, "longest_run": "Our DFT code, PBE0 relaxation in a fixed cell for the elastic constants (13 atoms, 6×6×6 k-mesh, 4 steps): 2.3 min on 16 vCPUs (AMD EPYC)", "notes_on_the_results": {"notes": ["With 192 k-points on the coarse mesh in place of 216, the bulk and shear moduli are 132 and 147 GPa, and single strains' stiffnesses move by up to 11%."]}}, {"method": "r²SCAN0", "program": "our DFT code", "structure_from": "r²SCAN0", "calculation": "small strains in a hybrid", "notes": ["Our DFT code strained the relaxed crystal in r²SCAN0. Its stresses are corrected for a coarse k-mesh by runs of r²SCAN."], "values": {"isotropic Young's modulus": 339}, "minus_measured": {"isotropic Young's modulus": 44}, "vCPU_hours": 4.5, "longest_run": "Our DFT code, r²SCAN0 relaxation in a fixed cell for the elastic constants (13 atoms, 6×6×6 k-mesh, 4 steps): 3.0 min on 16 vCPUs (Intel Xeon)", "notes_on_the_results": {"notes": ["With 192 k-points on the coarse mesh in place of 216, the bulk and shear moduli are 132 and 152 GPa, and single strains' stiffnesses move by up to 11%."]}}, {"method": "r²SCANh", "program": "our DFT code", "structure_from": "r²SCANh", "calculation": "small strains in a hybrid", "notes": ["Our DFT code strained the relaxed crystal in r²SCANh. Its stresses are corrected for a coarse k-mesh by runs of r²SCAN."], "values": {"isotropic Young's modulus": 327}, "minus_measured": {"isotropic Young's modulus": 32}, "vCPU_hours": 4.3, "longest_run": "Our DFT code, r²SCANh relaxation in a fixed cell for the elastic constants (13 atoms, 6×6×6 k-mesh, 3 steps): 3.8 min on 16 vCPUs (Intel Xeon)", "notes_on_the_results": {"notes": ["With 192 k-points on the coarse mesh in place of 216, the bulk and shear moduli are 130 and 149 GPa, and single strains' stiffnesses move by up to 7%."]}}]}}